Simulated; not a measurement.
{"formula": "TiSe2", "space_group": "P-3m1", "property": "cell", "units": {"volume": "Å³ per atom", "a": "Å", "c": "Å"}, "notes": ["The measured volume is a single paper's, mostly at room temperature, and other papers' can differ from it by 1 or 2%.", "A calculated cell leaves out zero-point and thermal expansion, unless its method names them.", "The starting structure is a measured one from the Crystallography Open Database, with 3 atoms in the primitive cell.", "A method without structure_from relaxed the crystal itself. Its time sums all of its runs on this crystal, with any search of magnetic orders. A method with structure_from starts from that ground state, whose runs its time leaves out, and so does one with relaxed_again_from, which then relaxes the crystal by its own method. Runs on elements and free atoms, which many crystals share, are mostly left out too. Machines differ, so like runs' times can differ severalfold. K-points are counted before symmetry."], "caution": "Some of these results are doubtful; see the notes after them.", "measured": [{"quantity": "volume", "value": 21.8, "conditions": "at an unlisted temperature", "source": "Angewandte Chemie (German Edition) 60, 68, 1948; COD 1537860"}, {"quantity": "a", "value": 3.548, "conditions": "at an unlisted temperature", "source": "Angewandte Chemie (German Edition) 60, 68, 1948; COD 1537860"}, {"quantity": "c", "value": 5.998, "conditions": "at an unlisted temperature", "source": "Angewandte Chemie (German Edition) 60, 68, 1948; COD 1537860"}], "calculated": {"the local density approximation": [{"method": "LDA", "program": "our DFT code", "values": {"volume": 19.79, "a": 3.439, "c": 5.798}, "minus_measured": {"volume": -2.01, "a": -0.109, "c": -0.2}, "volume_above_measured_percent": -9.2, "vCPU_hours": 0.17, "longest_run": "Our DFT code, LDA relaxation (3 atoms, 4,356 k-points, 5 steps): 28 s on 16 vCPUs (AMD EPYC)"}], "GGAs": [{"method": "AM05", "program": "VASP 6.6.1", "values": {"volume": 22.04, "a": 3.47, "c": 6.338}, "minus_measured": {"volume": 0.24, "a": -0.078, "c": 0.34}, "volume_above_measured_percent": 1.1}, {"method": "BLYP", "program": "our DFT code", "caution": "Some of these results are doubtful; see the notes after them.", "values": {"volume": 43.0}, "minus_measured": {"volume": 21.2}, "volume_above_measured_percent": 97.3, "vCPU_hours": 0.38, "longest_run": "Our DFT code, BLYP relaxation, unconverged (3 atoms, 648 k-points, 30 steps): 70 s on 4 vCPUs (AMD EPYC)"}, {"method": "PBE", "program": "our DFT code", "values": {"volume": 24.35, "a": 3.541, "c": 6.729}, "minus_measured": {"volume": 2.55, "a": -0.007, "c": 0.731}, "volume_above_measured_percent": 11.7, "vCPU_hours": 0.18, "longest_run": "Our DFT code, PBE relaxation (3 atoms, 648 k-points, 12 steps): 25 s on 4 vCPUs (AMD EPYC)"}, {"method": "PBEsol", "program": "our DFT code", "values": {"volume": 20.75, "a": 3.471, "c": 5.965}, "minus_measured": {"volume": -1.05, "a": -0.077, "c": -0.033}, "volume_above_measured_percent": -4.8, "vCPU_hours": 0.14, "longest_run": "Our DFT code, PBEsol relaxation (3 atoms, 3,993 k-points, 6 steps): 22 s on 16 vCPUs (AMD EPYC)"}, {"method": "revPBE", "program": "our DFT code", "caution": "Some of these results are doubtful; see the notes after them.", "values": {"volume": 33.52}, "minus_measured": {"volume": 11.72}, "volume_above_measured_percent": 53.8, "vCPU_hours": 0.16, "longest_run": "Our DFT code, revPBE relaxation (3 atoms, 648 k-points, 24 steps): 61 s on 4 vCPUs (AMD EPYC)"}, {"method": "RPBE", "program": "our DFT code", "caution": "Some of these results are doubtful; see the notes after them.", "values": {"volume": 30.68, "a": 3.587, "c": 8.261}, "minus_measured": {"volume": 8.88, "a": 0.039, "c": 2.263}, "volume_above_measured_percent": 40.8, "vCPU_hours": 0.15, "longest_run": "Our DFT code, RPBE relaxation (3 atoms, 648 k-points, 16 steps): 40 s on 4 vCPUs (AMD EPYC)"}], "GGAs with dispersion forces": [{"method": "BEEF-vdW", "program": "VASP 6.6.1", "values": {"volume": 24.09, "a": 3.569, "c": 6.552}, "minus_measured": {"volume": 2.29, "a": 0.021, "c": 0.554}, "volume_above_measured_percent": 10.5}, {"method": "optB86b-vdW", "program": "VASP 6.6.1", "values": {"volume": 21.45, "a": 3.516, "c": 6.011}, "minus_measured": {"volume": -0.35, "a": -0.032, "c": 0.013}, "volume_above_measured_percent": -1.6}, {"method": "optB88-vdW", "program": "VASP 6.6.1", "values": {"volume": 22.14, "a": 3.551, "c": 6.083}, "minus_measured": {"volume": 0.34, "a": 0.003, "c": 0.085}, "volume_above_measured_percent": 1.6}, {"method": "PBE+D3", "program": "our DFT code", "values": {"volume": 20.54, "a": 3.481, "c": 5.87}, "minus_measured": {"volume": -1.26, "a": -0.067, "c": -0.128}, "volume_above_measured_percent": -5.8, "vCPU_hours": 0.12, "longest_run": "Our DFT code, PBE+D3 relaxation (3 atoms, 648 k-points, 7 steps): 15 s on 4 vCPUs (AMD EPYC)"}, {"method": "rev-vdW-DF2", "program": "VASP 6.6.1", "values": {"volume": 21.45, "a": 3.519, "c": 6}, "minus_measured": {"volume": -0.35, "a": -0.029, "c": 0.002}, "volume_above_measured_percent": -1.6}, {"method": "revPBE+D3", "program": "our DFT code", "values": {"volume": 19.71, "a": 3.453, "c": 5.727}, "minus_measured": {"volume": -2.09, "a": -0.095, "c": -0.271}, "volume_above_measured_percent": -9.6, "vCPU_hours": 0.11, "longest_run": "Our DFT code, revPBE+D3 relaxation (3 atoms, 648 k-points, 10 steps): 20 s on 4 vCPUs (AMD EPYC)"}, {"method": "rVV10", "program": "VASP 6.6.1", "values": {"volume": 22.55, "a": 3.586, "c": 6.075}, "minus_measured": {"volume": 0.75, "a": 0.038, "c": 0.077}, "volume_above_measured_percent": 3.4}, {"method": "vdW-DF-cx", "program": "VASP 6.6.1", "values": {"volume": 20.9, "a": 3.491, "c": 5.94}, "minus_measured": {"volume": -0.9, "a": -0.057, "c": -0.058}, "volume_above_measured_percent": -4.1}, {"method": "vdW-DF2", "program": "VASP 6.6.1", "values": {"volume": 24.92, "a": 3.682, "c": 6.366}, "minus_measured": {"volume": 3.12, "a": 0.134, "c": 0.368}, "volume_above_measured_percent": 14.3}, {"method": "vdW-DF3-opt2", "program": "VASP 6.6.1", "values": {"volume": 21.23, "a": 3.511, "c": 5.966}, "minus_measured": {"volume": -0.57, "a": -0.037, "c": -0.032}, "volume_above_measured_percent": -2.6}], "meta-GGAs": [{"method": "LAK", "program": "VASP 6.6.1", "values": {"volume": 24.09, "a": 3.618, "c": 6.377}, "minus_measured": {"volume": 2.29, "a": 0.07, "c": 0.379}, "volume_above_measured_percent": 10.5}, {"method": "MS2", "program": "VASP 6.6.1", "values": {"volume": 23.05, "a": 3.539, "c": 6.376}, "minus_measured": {"volume": 1.25, "a": -0.009, "c": 0.378}, "volume_above_measured_percent": 5.8}, {"method": "OFR2", "program": "VASP 6.6.1", "values": {"volume": 21.83, "a": 3.517, "c": 6.113}, "minus_measured": {"volume": 0.03, "a": -0.031, "c": 0.115}, "volume_above_measured_percent": 0.2}, {"method": "revTPSS", "program": "VASP 6.6.1", "values": {"volume": 21.92, "a": 3.506, "c": 6.175}, "minus_measured": {"volume": 0.12, "a": -0.042, "c": 0.177}, "volume_above_measured_percent": 0.6}, {"method": "r²SCAN", "program": "our DFT code", "values": {"volume": 23.12, "a": 3.562, "c": 6.311}, "minus_measured": {"volume": 1.32, "a": 0.014, "c": 0.313}, "volume_above_measured_percent": 6.1, "vCPU_hours": 0.32, "longest_run": "Our DFT code, r²SCAN relaxation (3 atoms, 3,600 k-points, 6 steps): 50 s on 16 vCPUs (AMD EPYC)"}, {"method": "r²SCAN", "program": "VASP 6.6.1", "values": {"volume": 23.11, "a": 3.562, "c": 6.311}, "minus_measured": {"volume": 1.31, "a": 0.014, "c": 0.313}, "volume_above_measured_percent": 6.0}, {"method": "r²SCAN+D3", "program": "our DFT code", "values": {"volume": 21.82, "a": 3.536, "c": 6.044}, "minus_measured": {"volume": 0.02, "a": -0.012, "c": 0.046}, "volume_above_measured_percent": 0.1, "vCPU_hours": 0.18, "longest_run": "Our DFT code, r²SCAN+D3 relaxation (3 atoms, 648 k-points, 9 steps): 27 s on 4 vCPUs (AMD EPYC)"}, {"method": "r²SCAN+D4", "program": "our DFT code", "values": {"volume": 22.33, "a": 3.548, "c": 6.144}, "minus_measured": {"volume": 0.53, "a": 0.0, "c": 0.146}, "volume_above_measured_percent": 2.4, "vCPU_hours": 0.2, "longest_run": "Our DFT code, r²SCAN+D4 relaxation (3 atoms, 3,600 k-points, 6 steps): 72 s on 4 vCPUs (AMD EPYC)"}, {"method": "r²SCAN+rVV10", "program": "our DFT code", "values": {"volume": 22.05, "a": 3.543, "c": 6.083}, "minus_measured": {"volume": 0.25, "a": -0.005, "c": 0.085}, "volume_above_measured_percent": 1.1, "vCPU_hours": 0.27, "longest_run": "Our DFT code, r²SCAN+rVV10 relaxation (3 atoms, 648 k-points, 7 steps): 36 s on 4 vCPUs (AMD EPYC)"}, {"method": "r²SCAN-L", "program": "VASP 6.6.1", "values": {"volume": 23.07, "a": 3.561, "c": 6.302}, "minus_measured": {"volume": 1.27, "a": 0.013, "c": 0.304}, "volume_above_measured_percent": 5.9}, {"method": "SCAN", "program": "VASP 6.6.1", "values": {"volume": 22.76, "a": 3.553, "c": 6.243}, "minus_measured": {"volume": 0.96, "a": 0.005, "c": 0.245}, "volume_above_measured_percent": 4.4}], "hybrid functionals": [{"method": "B3LYP", "program": "our DFT code", "caution": "Some of these results are doubtful; see the notes after them.", "values": {"volume": 34.17, "a": 3.628, "c": 8.991}, "minus_measured": {"volume": 12.37, "a": 0.08, "c": 2.993}, "volume_above_measured_percent": 56.8, "vCPU_hours": 5.5, "longest_run": "Our DFT code, B3LYP relaxation (3 atoms, 375 k-points, 20 steps): 9.6 min on 16 vCPUs (AMD EPYC)"}, {"method": "HSE06", "program": "our DFT code", "values": {"volume": 24.43, "a": 3.551, "c": 6.709}, "minus_measured": {"volume": 2.63, "a": 0.003, "c": 0.711}, "volume_above_measured_percent": 12.1, "vCPU_hours": 2.6, "longest_run": "Our DFT code, HSE06 relaxation (3 atoms, 375 k-points, 8 steps): 3.1 min on 16 vCPUs (AMD EPYC)"}, {"method": "HSE06+D3", "program": "our DFT code", "values": {"volume": 20.19, "a": 3.469, "c": 5.815}, "minus_measured": {"volume": -1.61, "a": -0.079, "c": -0.183}, "volume_above_measured_percent": -7.3, "vCPU_hours": 3.2, "longest_run": "Our DFT code, HSE06+D3 single point (3 atoms, 375 k-points, spin-polarised): 3.9 min on 16 vCPUs (AMD EPYC)"}, {"method": "HSEsol", "program": "our DFT code", "values": {"volume": 21.64, "a": 3.494, "c": 6.14}, "minus_measured": {"volume": -0.16, "a": -0.054, "c": 0.142}, "volume_above_measured_percent": -0.7, "vCPU_hours": 1.5, "longest_run": "Our DFT code, HSEsol relaxation (3 atoms, 375 k-points, 6 steps): 1.7 min on 16 vCPUs (AMD EPYC)"}, {"method": "PBE0", "program": "our DFT code", "values": {"volume": 24.4, "a": 3.552, "c": 6.699}, "minus_measured": {"volume": 2.6, "a": 0.004, "c": 0.701}, "volume_above_measured_percent": 12.0, "vCPU_hours": 2.5, "longest_run": "Our DFT code, PBE0 relaxation (3 atoms, 375 k-points, 9 steps): 3.1 min on 16 vCPUs (AMD EPYC)"}, {"method": "r²SCAN0", "program": "our DFT code", "values": {"volume": 23.28, "a": 3.563, "c": 6.354}, "minus_measured": {"volume": 1.48, "a": 0.015, "c": 0.356}, "volume_above_measured_percent": 6.8, "vCPU_hours": 2.2, "longest_run": "Our DFT code, r²SCAN0 relaxation (3 atoms, 375 k-points, 6 steps): 2.3 min on 16 vCPUs (AMD EPYC)"}, {"method": "r²SCANh", "program": "our DFT code", "values": {"volume": 23.22, "a": 3.567, "c": 6.323}, "minus_measured": {"volume": 1.42, "a": 0.019, "c": 0.325}, "volume_above_measured_percent": 6.5, "vCPU_hours": 2.7, "longest_run": "Our DFT code, r²SCANh single point (3 atoms, 375 k-points, spin-polarised): 2.9 min on 16 vCPUs (AMD EPYC)"}]}, "notes_on_the_results": {"notes_on_several_methods": [{"methods": ["BLYP", "revPBE", "RPBE", "B3LYP"], "note": "Its relaxation moved far from the starting structure, so its bonding may differ from the real crystal's."}, {"methods": ["BLYP", "revPBE", "RPBE", "B3LYP"], "note": "Its layers, chains or molecules are all but unbound in this functional, so its volume probably depends on where the relaxation stopped."}]}}